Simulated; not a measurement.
{"formula": "TiN", "space_group": "Fm-3m", "property": "thermal expansion", "units": {"mean linear thermal expansion": "10⁻⁶/K"}, "notes": ["The starting structure is a measured one from the Crystallography Open Database, with 2 atoms in the primitive cell.", "A method without structure_from relaxed the crystal itself. Its time sums all of its runs on this crystal, with any search of magnetic orders. A method with structure_from starts from that ground state, whose runs its time leaves out, and so does one with relaxed_again_from, which then relaxes the crystal by its own method. Runs on elements and free atoms, which many crystals share, are mostly left out too. Machines differ, so like runs' times can differ severalfold. K-points are counted before symmetry."], "notes_on_several_methods": [{"methods": "all", "note": "This first-order formula was chosen here over the full quasi-harmonic one because it matched measured expansions better, and this crystal may have been among those compared."}], "measured": [{"quantity": "mean linear thermal expansion", "value": 9.61, "conditions": "a mean over that range, from 298 to 1,273 K, by x-ray diffraction, on a powder of a sputtered film", "source": "Kickinger, thesis, 2018"}], "calculated": {"learned potentials": [{"method": "PET-MAD, quasi-harmonic to first order, on a structure that the potential relaxed and DFT didn't", "program": "the learned potential PET-MAD", "relaxed_again_from": "r²SCAN", "calculation": "quasi-harmonic phonons in a learned potential", "values": {"mean linear thermal expansion": 9.15}, "minus_measured": {"mean linear thermal expansion": -0.46}, "vCPU_hours": 0.044, "longest_run": "The learned potential PET-MAD, relaxation, and quasi-harmonic phonons in supercells (2-atom unit cell): 29 s on 4 vCPUs (AMD EPYC)"}, {"method": "PET-OMAD, quasi-harmonic to first order, on a structure that the potential relaxed and DFT didn't", "program": "the learned potential PET-OMAD", "relaxed_again_from": "r²SCAN", "calculation": "quasi-harmonic phonons in a learned potential", "values": {"mean linear thermal expansion": 7.82}, "minus_measured": {"mean linear thermal expansion": -1.79}, "vCPU_hours": 0.033, "longest_run": "The learned potential PET-OMAD, relaxation, and quasi-harmonic phonons in supercells (2-atom unit cell): 23 s on 4 vCPUs (AMD EPYC)"}, {"method": "PET-OMat, quasi-harmonic to first order, on a structure that the potential relaxed and DFT didn't", "program": "the learned potential PET-OMat", "relaxed_again_from": "r²SCAN", "calculation": "quasi-harmonic phonons in a learned potential", "values": {"mean linear thermal expansion": 10.3}, "minus_measured": {"mean linear thermal expansion": 0.7}, "vCPU_hours": 0.033, "longest_run": "The learned potential PET-OMat, relaxation, and quasi-harmonic phonons in supercells (2-atom unit cell): 23 s on 4 vCPUs (AMD EPYC)"}], "GGAs": [{"method": "PBEsol, quasi-harmonic to first order, on the crystal relaxed again in that", "program": "The DFT code; the learned potential PET-OMAD; the learned potential PET-MAD; the learned potential PET-OMat", "relaxed_again_from": "r²SCAN", "calculation": "quasi-harmonic phonons", "notes": ["Learned potentials only chose its wavevectors and screened its stability."], "values": {"mean linear thermal expansion": 8.53}, "minus_measured": {"mean linear thermal expansion": -1.08}, "vCPU_hours": 0.24, "longest_run": "PBEsol single point (8 atoms, 385 k-points): 28 s on 4 vCPUs (Intel Xeon)"}], "meta-GGAs": [{"method": "r²SCAN, quasi-harmonic to first order", "program": "The DFT code; the learned potential PET-OMAD; the learned potential PET-MAD; the learned potential PET-OMat", "structure_from": "r²SCAN", "calculation": "quasi-harmonic phonons", "notes": ["Learned potentials only chose its wavevectors and screened its stability."], "values": {"mean linear thermal expansion": 8.63}, "minus_measured": {"mean linear thermal expansion": -0.98}, "vCPU_hours": 0.45, "longest_run": "r²SCAN single point (8 atoms, 385 k-points): 57 s on 4 vCPUs (Intel Xeon)"}]}}